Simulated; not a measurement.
{"formula": "Ti2AlC", "space_group": "P6_3/mmc", "property": "sound and Debye temperature", "units": {"longitudinal speed of sound": "km/s", "transverse speed of sound": "km/s", "Debye temperature": "K"}, "notes": ["The starting structure is a calculated one from the Materials Project, with 8 atoms in the primitive cell.", "Each ground state has the lowest of a few collinear magnetic orders, which needn't be the real crystal's.", "A method without structure_from relaxed the crystal itself. Its time sums all of its runs on this crystal, with any search of magnetic orders. A method with structure_from starts from that ground state, whose runs its time leaves out, and so does one with relaxed_again_from, which then relaxes the crystal by its own method. Runs on elements and free atoms, which many crystals share, are mostly left out too. Machines differ, so like runs' times can differ severalfold. K-points are counted before symmetry."], "measured": [{"quantity": "longitudinal speed of sound", "value": 8.53, "conditions": "by ultrasonic pulse echo, on a polycrystal", "source": "Hettinger et al., Physical Review B, 2005"}, {"quantity": "transverse speed of sound", "value": 5.3, "conditions": "by ultrasonic pulse echo, on a polycrystal", "source": "Hettinger et al., Physical Review B, 2005"}, {"quantity": "Debye temperature", "value": 732, "conditions": "from the mean speed of sound, on a polycrystal", "source": "Hettinger et al., Physical Review B, 2005"}], "calculated": {"the local density approximation": [{"method": "LDA, from the elastic constants", "program": "our DFT code", "structure_from": "LDA", "calculation": "Christoffel's equation for sound", "values": {"longitudinal speed of sound": 8.69, "transverse speed of sound": 5.42, "Debye temperature": 750}, "minus_measured": {"longitudinal speed of sound": 0.16, "transverse speed of sound": 0.12, "Debye temperature": 18}, "vCPU_hours": 0.43, "longest_run": "Our DFT code, LDA relaxation in a fixed cell for the elastic constants (8 atoms, 2,420 k-points, 4 steps): 38 s on 16 vCPUs (Intel Xeon)"}], "GGAs": [{"method": "AM05, from the elastic constants", "program": "VASP 6.6.1", "structure_from": "AM05", "calculation": "Christoffel's equation for sound", "values": {"longitudinal speed of sound": 8.66, "transverse speed of sound": 5.43, "Debye temperature": 746}, "minus_measured": {"longitudinal speed of sound": 0.13, "transverse speed of sound": 0.13, "Debye temperature": 14}}, {"method": "BLYP, from the elastic constants", "program": "our DFT code", "structure_from": "BLYP", "calculation": "Christoffel's equation for sound", "values": {"longitudinal speed of sound": 8.17, "transverse speed of sound": 5.11, "Debye temperature": 688}, "minus_measured": {"longitudinal speed of sound": -0.36, "transverse speed of sound": -0.19, "Debye temperature": -44}, "vCPU_hours": 0.42, "longest_run": "Our DFT code, BLYP relaxation in a fixed cell for the elastic constants (8 atoms, 2,420 k-points, 5 steps): 51 s on 16 vCPUs (Intel Xeon)"}, {"method": "PBE, from the elastic constants", "program": "our DFT code", "structure_from": "PBE", "calculation": "Christoffel's equation for sound", "values": {"longitudinal speed of sound": 8.5, "transverse speed of sound": 5.33, "Debye temperature": 725}, "minus_measured": {"longitudinal speed of sound": -0.03, "transverse speed of sound": 0.03, "Debye temperature": -7}, "vCPU_hours": 0.33, "longest_run": "Our DFT code, PBE relaxation in a fixed cell for the elastic constants (8 atoms, 2,420 k-points, 4 steps): 32 s on 16 vCPUs (AMD EPYC)"}, {"method": "PBEsol, from the elastic constants", "program": "our DFT code", "structure_from": "PBEsol", "calculation": "Christoffel's equation for sound", "values": {"longitudinal speed of sound": 8.63, "transverse speed of sound": 5.41, "Debye temperature": 742}, "minus_measured": {"longitudinal speed of sound": 0.1, "transverse speed of sound": 0.11, "Debye temperature": 10}, "vCPU_hours": 0.28, "longest_run": "Our DFT code, PBEsol relaxation in a fixed cell for the elastic constants (8 atoms, 2,420 k-points, 4 steps): 28 s on 16 vCPUs (AMD EPYC)"}, {"method": "revPBE, from the elastic constants", "program": "our DFT code", "structure_from": "revPBE", "calculation": "Christoffel's equation for sound", "values": {"longitudinal speed of sound": 8.44, "transverse speed of sound": 5.3, "Debye temperature": 718}, "minus_measured": {"longitudinal speed of sound": -0.09, "transverse speed of sound": 0.0, "Debye temperature": -14}, "vCPU_hours": 0.33, "longest_run": "Our DFT code, revPBE relaxation in a fixed cell for the elastic constants (8 atoms, 2,420 k-points, 5 steps): 40 s on 16 vCPUs (AMD EPYC)"}, {"method": "RPBE, from the elastic constants", "program": "our DFT code", "structure_from": "RPBE", "calculation": "Christoffel's equation for sound", "values": {"longitudinal speed of sound": 8.41, "transverse speed of sound": 5.29, "Debye temperature": 715}, "minus_measured": {"longitudinal speed of sound": -0.12, "transverse speed of sound": -0.01, "Debye temperature": -17}, "vCPU_hours": 0.39, "longest_run": "Our DFT code, RPBE relaxation in a fixed cell for the elastic constants (8 atoms, 2,420 k-points, 5 steps): 39 s on 16 vCPUs (AMD EPYC)"}], "GGAs with dispersion forces": [{"method": "BEEF-vdW, from the elastic constants", "program": "VASP 6.6.1", "structure_from": "BEEF-vdW", "calculation": "Christoffel's equation for sound", "values": {"longitudinal speed of sound": 8.55, "transverse speed of sound": 5.36, "Debye temperature": 730}, "minus_measured": {"longitudinal speed of sound": 0.02, "transverse speed of sound": 0.06, "Debye temperature": -2}}, {"method": "optB86b-vdW, from the elastic constants", "program": "VASP 6.6.1", "structure_from": "optB86b-vdW", "calculation": "Christoffel's equation for sound", "values": {"longitudinal speed of sound": 8.57, "transverse speed of sound": 5.36, "Debye temperature": 733}, "minus_measured": {"longitudinal speed of sound": 0.04, "transverse speed of sound": 0.06, "Debye temperature": 1}}, {"method": "optB88-vdW, from the elastic constants", "program": "VASP 6.6.1", "structure_from": "optB88-vdW", "calculation": "Christoffel's equation for sound", "values": {"longitudinal speed of sound": 8.47, "transverse speed of sound": 5.29, "Debye temperature": 721}, "minus_measured": {"longitudinal speed of sound": -0.06, "transverse speed of sound": -0.01, "Debye temperature": -11}}, {"method": "PBE+D3, from the elastic constants", "program": "our DFT code", "structure_from": "PBE+D3", "calculation": "Christoffel's equation for sound", "values": {"longitudinal speed of sound": 8.7, "transverse speed of sound": 5.46, "Debye temperature": 752}, "minus_measured": {"longitudinal speed of sound": 0.17, "transverse speed of sound": 0.16, "Debye temperature": 20}, "vCPU_hours": 0.28, "longest_run": "Our DFT code, PBE+D3 relaxation in a fixed cell for the elastic constants (8 atoms, 2,420 k-points, 5 steps): 27 s on 16 vCPUs (AMD EPYC)"}, {"method": "rev-vdW-DF2, from the elastic constants", "program": "VASP 6.6.1", "structure_from": "rev-vdW-DF2", "calculation": "Christoffel's equation for sound", "values": {"longitudinal speed of sound": 8.55, "transverse speed of sound": 5.35, "Debye temperature": 731}, "minus_measured": {"longitudinal speed of sound": 0.02, "transverse speed of sound": 0.05, "Debye temperature": -1}}, {"method": "revPBE+D3, from the elastic constants", "program": "our DFT code", "structure_from": "revPBE+D3", "calculation": "Christoffel's equation for sound", "values": {"longitudinal speed of sound": 8.8, "transverse speed of sound": 5.54, "Debye temperature": 768}, "minus_measured": {"longitudinal speed of sound": 0.27, "transverse speed of sound": 0.24, "Debye temperature": 36}, "vCPU_hours": 0.32, "longest_run": "Our DFT code, revPBE+D3 relaxation in a fixed cell for the elastic constants (8 atoms, 2,420 k-points, 4 steps): 27 s on 16 vCPUs (AMD EPYC)"}, {"method": "rVV10, from the elastic constants", "program": "VASP 6.6.1", "structure_from": "rVV10", "calculation": "Christoffel's equation for sound", "values": {"longitudinal speed of sound": 8.52, "transverse speed of sound": 5.34, "Debye temperature": 725}, "minus_measured": {"longitudinal speed of sound": -0.01, "transverse speed of sound": 0.04, "Debye temperature": -7}}, {"method": "vdW-DF-cx, from the elastic constants", "program": "VASP 6.6.1", "structure_from": "vdW-DF-cx", "calculation": "Christoffel's equation for sound", "values": {"longitudinal speed of sound": 8.61, "transverse speed of sound": 5.39, "Debye temperature": 739}, "minus_measured": {"longitudinal speed of sound": 0.08, "transverse speed of sound": 0.09, "Debye temperature": 7}}, {"method": "vdW-DF2, from the elastic constants", "program": "VASP 6.6.1", "structure_from": "vdW-DF2", "calculation": "Christoffel's equation for sound", "values": {"longitudinal speed of sound": 8.21, "transverse speed of sound": 5.15, "Debye temperature": 691}, "minus_measured": {"longitudinal speed of sound": -0.32, "transverse speed of sound": -0.15, "Debye temperature": -41}}, {"method": "vdW-DF3-opt2, from the elastic constants", "program": "VASP 6.6.1", "structure_from": "vdW-DF3-opt2", "calculation": "Christoffel's equation for sound", "values": {"longitudinal speed of sound": 8.56, "transverse speed of sound": 5.36, "Debye temperature": 733}, "minus_measured": {"longitudinal speed of sound": 0.03, "transverse speed of sound": 0.06, "Debye temperature": 1}}], "meta-GGAs": [{"method": "LAK, from the elastic constants", "program": "VASP 6.6.1", "structure_from": "LAK", "calculation": "Christoffel's equation for sound", "values": {"longitudinal speed of sound": 8.92, "transverse speed of sound": 5.64, "Debye temperature": 765}, "minus_measured": {"longitudinal speed of sound": 0.39, "transverse speed of sound": 0.34, "Debye temperature": 33}}, {"method": "MS2, from the elastic constants", "program": "VASP 6.6.1", "structure_from": "MS2", "calculation": "Christoffel's equation for sound", "values": {"longitudinal speed of sound": 8.81, "transverse speed of sound": 5.56, "Debye temperature": 760}, "minus_measured": {"longitudinal speed of sound": 0.28, "transverse speed of sound": 0.26, "Debye temperature": 28}}, {"method": "OFR2, from the elastic constants", "program": "VASP 6.6.1", "structure_from": "OFR2", "calculation": "Christoffel's equation for sound", "values": {"longitudinal speed of sound": 8.71, "transverse speed of sound": 5.46, "Debye temperature": 747}, "minus_measured": {"longitudinal speed of sound": 0.18, "transverse speed of sound": 0.16, "Debye temperature": 15}}, {"method": "revTPSS, from the elastic constants", "program": "VASP 6.6.1", "structure_from": "revTPSS", "calculation": "Christoffel's equation for sound", "values": {"longitudinal speed of sound": 8.71, "transverse speed of sound": 5.47, "Debye temperature": 749}, "minus_measured": {"longitudinal speed of sound": 0.18, "transverse speed of sound": 0.17, "Debye temperature": 17}}, {"method": "r²SCAN+D3, from the elastic constants", "program": "our DFT code", "structure_from": "r²SCAN+D3", "calculation": "Christoffel's equation for sound", "values": {"longitudinal speed of sound": 8.88, "transverse speed of sound": 5.59, "Debye temperature": 766}, "minus_measured": {"longitudinal speed of sound": 0.35, "transverse speed of sound": 0.29, "Debye temperature": 34}, "vCPU_hours": 0.5, "longest_run": "Our DFT code, r²SCAN+D3 relaxation in a fixed cell for the elastic constants (8 atoms, 2,420 k-points, 4 steps): 47 s on 16 vCPUs (AMD EPYC)"}, {"method": "r²SCAN+D4, from the elastic constants", "program": "our DFT code", "structure_from": "r²SCAN+D4", "calculation": "Christoffel's equation for sound", "values": {"longitudinal speed of sound": 8.83, "transverse speed of sound": 5.56, "Debye temperature": 760}, "minus_measured": {"longitudinal speed of sound": 0.3, "transverse speed of sound": 0.26, "Debye temperature": 28}, "vCPU_hours": 0.7, "longest_run": "Our DFT code, r²SCAN+D4 relaxation in a fixed cell for the elastic constants (8 atoms, 2,420 k-points, 4 steps): 65 s on 16 vCPUs (AMD EPYC)"}, {"method": "r²SCAN+rVV10, from the elastic constants", "program": "our DFT code", "structure_from": "r²SCAN+rVV10", "calculation": "Christoffel's equation for sound", "values": {"longitudinal speed of sound": 8.83, "transverse speed of sound": 5.55, "Debye temperature": 759}, "minus_measured": {"longitudinal speed of sound": 0.3, "transverse speed of sound": 0.25, "Debye temperature": 27}, "vCPU_hours": 0.51, "longest_run": "Our DFT code, r²SCAN+rVV10 relaxation in a fixed cell for the elastic constants (8 atoms, 2,420 k-points, 5 steps): 48 s on 16 vCPUs (AMD EPYC)"}, {"method": "r²SCAN, from the elastic constants", "program": "our DFT code", "structure_from": "r²SCAN", "calculation": "Christoffel's equation for sound", "values": {"longitudinal speed of sound": 8.78, "transverse speed of sound": 5.53, "Debye temperature": 754}, "minus_measured": {"longitudinal speed of sound": 0.25, "transverse speed of sound": 0.23, "Debye temperature": 22}, "vCPU_hours": 0.84, "longest_run": "Our DFT code, r²SCAN relaxation in a fixed cell for the elastic constants (8 atoms, 2,420 k-points, 5 steps): 90 s on 16 vCPUs (AMD EPYC)"}, {"method": "r²SCAN, from the elastic constants", "program": "VASP 6.6.1", "structure_from": "r²SCAN", "calculation": "Christoffel's equation for sound", "values": {"longitudinal speed of sound": 8.8, "transverse speed of sound": 5.53, "Debye temperature": 755}, "minus_measured": {"longitudinal speed of sound": 0.27, "transverse speed of sound": 0.23, "Debye temperature": 23}}, {"method": "SCAN, from the elastic constants", "program": "VASP 6.6.1", "structure_from": "SCAN", "calculation": "Christoffel's equation for sound", "values": {"longitudinal speed of sound": 8.77, "transverse speed of sound": 5.52, "Debye temperature": 754}, "minus_measured": {"longitudinal speed of sound": 0.24, "transverse speed of sound": 0.22, "Debye temperature": 22}}], "hybrid functionals": [{"method": "B3LYP, from the polycrystal's moduli", "program": "our DFT code", "structure_from": "B3LYP", "calculation": "small strains in a hybrid", "magnetic_order_of_its_ground_state": "ferromagnetic, too faint to trust", "notes": ["With unscreened exchange a metal's shear constants may be further off."], "values": {"Debye temperature": 728}, "minus_measured": {"Debye temperature": -4}, "vCPU_hours": 12, "longest_run": "Our DFT code, B3LYP relaxation in a fixed cell for the elastic constants (8 atoms, 128 k-points, spin-polarised, 5 steps): 6.4 min on 16 vCPUs (Intel Xeon)", "notes_on_the_results": {"notes": ["Our DFT code strained the relaxed crystal in B3LYP. Its largest moment is 0.06 μB. Its stresses are corrected for a coarse k-mesh by runs of r²SCAN.", "With 162 k-points on the coarse mesh in place of 128, the bulk and shear moduli are 139 and 119 GPa, and single strains' stiffnesses move by up to 9%."]}}, {"method": "HSE06+D3, from the polycrystal's moduli", "program": "our DFT code", "structure_from": "HSE06+D3", "calculation": "small strains in HSE06", "notes": ["Our DFT code strained the relaxed crystal in HSE06+D3. Its stresses are corrected for a coarse k-mesh by runs of r²SCAN+rVV10."], "values": {"Debye temperature": 809}, "minus_measured": {"Debye temperature": 77}, "vCPU_hours": 2.8, "longest_run": "Our DFT code, HSE06+D3 relaxation in a fixed cell for the elastic constants (8 atoms, 128 k-points, 4 steps): 1.9 min on 16 vCPUs (Intel Xeon)", "notes_on_the_results": {"notes": ["With 162 k-points on the coarse mesh in place of 128, the bulk and shear moduli are 168 and 146 GPa, and single strains' stiffnesses move by up to 2%."]}}, {"method": "HSE06, from the polycrystal's moduli", "program": "our DFT code", "structure_from": "HSE06", "calculation": "small strains in HSE06", "notes": ["Our DFT code strained the relaxed crystal in HSE06. Its stresses are corrected for a coarse k-mesh by runs of r²SCAN."], "values": {"Debye temperature": 774}, "minus_measured": {"Debye temperature": 42}, "vCPU_hours": 2.4, "longest_run": "Our DFT code, HSE06 relaxation in a fixed cell for the elastic constants (8 atoms, 128 k-points, 4 steps): 76 s on 16 vCPUs (AMD EPYC)", "notes_on_the_results": {"notes": ["With 162 k-points on the coarse mesh in place of 128, the bulk and shear moduli are 152 and 131 GPa, and single strains' stiffnesses move by up to 2%."]}}, {"method": "HSEsol, from the polycrystal's moduli", "program": "our DFT code", "structure_from": "HSEsol", "calculation": "small strains in a hybrid", "notes": ["Our DFT code strained the relaxed crystal in HSEsol. Its stresses are corrected for a coarse k-mesh by runs of r²SCAN."], "values": {"Debye temperature": 785}, "minus_measured": {"Debye temperature": 53}, "vCPU_hours": 3.0, "longest_run": "Our DFT code, r²SCAN relaxation in a fixed cell for the elastic constants (8 atoms, 2,420 k-points, 4 steps): 2.3 min on 16 vCPUs (Intel Xeon)", "notes_on_the_results": {"notes": ["With 162 k-points on the coarse mesh in place of 128, the bulk and shear moduli are 158 and 136 GPa, and single strains' stiffnesses move by up to 2%."]}}, {"method": "PBE0, from the polycrystal's moduli", "program": "our DFT code", "structure_from": "PBE0", "calculation": "small strains in a hybrid", "magnetic_order_of_its_ground_state": "ferromagnetic, too faint to trust", "notes": ["Our DFT code strained the relaxed crystal in PBE0. Its largest moment is 0.06 μB. Its stresses are corrected for a coarse k-mesh by runs of r²SCAN.", "With unscreened exchange a metal's shear constants may be further off."], "values": {"Debye temperature": 756}, "minus_measured": {"Debye temperature": 24}, "vCPU_hours": 13, "longest_run": "Our DFT code, PBE0 relaxation in a fixed cell for the elastic constants (8 atoms, 128 k-points, spin-polarised, 4 steps): 8.2 min on 16 vCPUs (Intel Xeon)", "notes_on_the_results": {"notes": ["With 162 k-points on the coarse mesh in place of 128, the bulk and shear moduli are 153 and 133 GPa, and single strains' stiffnesses move by up to 17%."]}}, {"method": "r²SCANh, from the polycrystal's moduli", "program": "our DFT code", "structure_from": "r²SCANh", "calculation": "small strains in a hybrid", "magnetic_order_of_its_ground_state": "ferromagnetic, too faint to trust", "notes": ["With unscreened exchange a metal's shear constants may be further off."], "values": {"Debye temperature": 767}, "minus_measured": {"Debye temperature": 35}, "vCPU_hours": 16, "longest_run": "Our DFT code, r²SCANh relaxation in a fixed cell for the elastic constants (8 atoms, 128 k-points, spin-polarised, 4 steps): 7.9 min on 16 vCPUs (Intel Xeon)", "notes_on_the_results": {"notes": ["Our DFT code strained the relaxed crystal in r²SCANh. Its largest moment is 0.06 μB. Its stresses are corrected for a coarse k-mesh by runs of r²SCAN.", "With 162 k-points on the coarse mesh in place of 128, the bulk and shear moduli are 151 and 130 GPa, and single strains' stiffnesses move by up to 4%."]}}]}, "without_a_value": [{"methods": ["small strains in a hybrid, on r²SCAN0 in our DFT code"], "why": "It ran, and gave no value of this that we count. Its report says: There are no reliable elastic constants in r²SCAN0. A strained cell lies 1.0 meV per atom higher than it would if its stress were linear in the strain, so the stresses give no reliable elastic constants. That can happen where a strain lets an open shell's orbitals or spins settle into another state, or where the crystal is near an instability."}]}